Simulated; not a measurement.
{"formula": "HoMnO3", "space_group": "P6_3cm", "property": "cell", "units": {"volume": "Å³ per atom", "a": "Å", "c": "Å"}, "notes": ["The measured volume is a single paper's, mostly at room temperature, and other papers' can differ from it by 1 or 2%.", "A calculated cell leaves out zero-point and thermal expansion, unless its method names them.", "The starting structure is a measured one from the Crystallography Open Database, with 30 atoms in the primitive cell.", "Our PAW files hold the 4f electrons of Ho in the core, as those of a trivalent ion, so its 4f moments and levels are left out unless a method treats that shell by name.", "The ground states with a U are in r²SCAN+U (U = 1.7 eV on Mn) and PBE+U (U = 3.9 eV on Mn).", "Each ground state has the lowest of a few collinear magnetic orders, which needn't be the real crystal's.", "A method without structure_from relaxed the crystal itself. Its time sums all of its runs on this crystal, with any search of magnetic orders. A method with structure_from starts from that ground state, whose runs its time leaves out, and so does one with relaxed_again_from, which then relaxes the crystal by its own method. Runs on elements and free atoms, which many crystals share, are mostly left out too. Machines differ, so like runs' times can differ severalfold. K-points are counted before symmetry."], "measured": [{"quantity": "volume", "value": 12.42, "conditions": "at an unlisted temperature", "source": "Muñoz et al., Chemistry of Materials 13, 1497, 2001; COD 4002323"}, {"quantity": "a", "value": 6.141, "conditions": "at an unlisted temperature", "source": "Muñoz et al., Chemistry of Materials 13, 1497, 2001; COD 4002323"}, {"quantity": "c", "value": 11.412, "conditions": "at an unlisted temperature", "source": "Muñoz et al., Chemistry of Materials 13, 1497, 2001; COD 4002323"}], "calculated": {"the local density approximation": [{"method": "LDA", "program": "our DFT code", "values": {"volume": 11.52, "a": 5.942, "c": 11.304}, "minus_measured": {"volume": -0.9, "a": -0.199, "c": -0.108}, "volume_above_measured_percent": -7.3, "magnetic_order": "antiferromagnetic, undecided", "vCPU_hours": 14, "longest_run": "Our DFT code, LDA single point with band energies (30 atoms, 192 k-points, bands at 208 k-points, spin-polarised): 7.3 min on 16 vCPUs (Intel Xeon)"}], "GGAs": [{"method": "AM05", "program": "VASP 6.6.1", "values": {"volume": 11.99, "a": 6.042, "c": 11.378}, "minus_measured": {"volume": -0.43, "a": -0.099, "c": -0.034}, "volume_above_measured_percent": -3.5, "magnetic_order": "antiferromagnetic, undecided"}, {"method": "BLYP", "program": "our DFT code", "values": {"volume": 12.82, "a": 6.193, "c": 11.576}, "minus_measured": {"volume": 0.4, "a": 0.052, "c": 0.164}, "volume_above_measured_percent": 3.2, "magnetic_order": "antiferromagnetic, undecided", "vCPU_hours": 13, "longest_run": "Our DFT code, BLYP relaxation (60 atoms, 24 k-points, spin-polarised, 9 steps): 13 min on 16 vCPUs (Intel Xeon)"}, {"method": "PBE", "program": "our DFT code", "values": {"volume": 12.42, "a": 6.122, "c": 11.483}, "minus_measured": {"volume": 0.0, "a": -0.019, "c": 0.071}, "volume_above_measured_percent": 0.0, "magnetic_order": "antiferromagnetic, undecided", "vCPU_hours": 12, "longest_run": "Our DFT code, PBE relaxation (60 atoms, 24 k-points, spin-polarised, 10 steps): 7.0 min on 16 vCPUs (Intel Xeon)"}, {"method": "PBEsol", "program": "our DFT code", "values": {"volume": 11.93, "a": 6.026, "c": 11.381}, "minus_measured": {"volume": -0.49, "a": -0.115, "c": -0.031}, "volume_above_measured_percent": -4.0, "magnetic_order": "antiferromagnetic, undecided", "vCPU_hours": 15, "longest_run": "Our DFT code, PBEsol relaxation (60 atoms, 45 k-points, spin-polarised, 9 steps): 9.6 min on 16 vCPUs (Intel Xeon)"}, {"method": "revPBE", "program": "our DFT code", "values": {"volume": 12.7, "a": 6.177, "c": 11.535}, "minus_measured": {"volume": 0.28, "a": 0.036, "c": 0.123}, "volume_above_measured_percent": 2.3, "magnetic_order": "ferrimagnetic, undecided", "vCPU_hours": 13, "longest_run": "Our DFT code, revPBE relaxation (30 atoms, 75 k-points, spin-polarised, 6 steps): 10 min on 16 vCPUs (Intel Xeon)"}, {"method": "RPBE", "program": "our DFT code", "values": {"volume": 12.81, "a": 6.197, "c": 11.555}, "minus_measured": {"volume": 0.39, "a": 0.056, "c": 0.143}, "volume_above_measured_percent": 3.1, "magnetic_order": "ferrimagnetic, undecided", "vCPU_hours": 12, "longest_run": "Our DFT code, RPBE relaxation (60 atoms, 24 k-points, spin-polarised, 10 steps): 7.6 min on 16 vCPUs (Intel Xeon)"}, {"method": "PBEsol, at 300 K with vibrations, on the crystal relaxed again in that", "program": "Our DFT code; the learned potential PET-OMat", "relaxed_again_from": "r²SCAN+U", "calculation": "quasi-harmonic phonons", "magnetic_order_of_its_ground_state": "ferrimagnetic, undecided", "notes": ["Learned potentials only chose its wavevectors and screened its stability."], "values": {"volume": 12.07}, "details": {"volume": "and 11.93 without them"}, "minus_measured": {"volume": -0.35}, "vCPU_hours": 161, "longest_run": "Our DFT code, PBEsol single point (60 atoms, 84 k-points, spin-polarised): 16 min on 16 vCPUs (Intel Xeon)"}], "GGAs with dispersion forces": [{"method": "BEEF-vdW", "program": "VASP 6.6.1", "values": {"volume": 12.66, "a": 6.169, "c": 11.526}, "minus_measured": {"volume": 0.24, "a": 0.028, "c": 0.114}, "volume_above_measured_percent": 1.9, "magnetic_order": "ferrimagnetic, undecided"}, {"method": "optB86b-vdW", "program": "VASP 6.6.1", "values": {"volume": 12.18, "a": 6.068, "c": 11.46}, "minus_measured": {"volume": -0.24, "a": -0.073, "c": 0.048}, "volume_above_measured_percent": -2.0, "magnetic_order": "antiferromagnetic, undecided"}, {"method": "optB88-vdW", "program": "VASP 6.6.1", "values": {"volume": 12.31, "a": 6.091, "c": 11.493}, "minus_measured": {"volume": -0.11, "a": -0.05, "c": 0.081}, "volume_above_measured_percent": -0.9, "magnetic_order": "ferrimagnetic, undecided"}, {"method": "PBE+D3", "program": "our DFT code", "values": {"volume": 12.21, "a": 6.076, "c": 11.456}, "minus_measured": {"volume": -0.21, "a": -0.065, "c": 0.044}, "volume_above_measured_percent": -1.7, "magnetic_order": "antiferromagnetic, undecided", "vCPU_hours": 9.1, "longest_run": "Our DFT code, PBE+D3 relaxation (60 atoms, 24 k-points, spin-polarised, 9 steps): 6.6 min on 16 vCPUs (Intel Xeon)"}, {"method": "rev-vdW-DF2", "program": "VASP 6.6.1", "values": {"volume": 12.2, "a": 6.072, "c": 11.463}, "minus_measured": {"volume": -0.22, "a": -0.069, "c": 0.051}, "volume_above_measured_percent": -1.8, "magnetic_order": "antiferromagnetic, undecided"}, {"method": "revPBE+D3", "program": "our DFT code", "values": {"volume": 12.27, "a": 6.085, "c": 11.484}, "minus_measured": {"volume": -0.15, "a": -0.056, "c": 0.072}, "volume_above_measured_percent": -1.2, "magnetic_order": "ferrimagnetic, undecided", "vCPU_hours": 9.8, "longest_run": "Our DFT code, revPBE+D3 relaxation (60 atoms, 24 k-points, spin-polarised, 9 steps): 6.5 min on 16 vCPUs (AMD EPYC)"}, {"method": "rVV10", "program": "VASP 6.6.1", "values": {"volume": 12.58, "a": 6.138, "c": 11.566}, "minus_measured": {"volume": 0.16, "a": -0.003, "c": 0.154}, "volume_above_measured_percent": 1.3, "magnetic_order": "antiferromagnetic, undecided"}, {"method": "vdW-DF-cx", "program": "VASP 6.6.1", "values": {"volume": 12.06, "a": 6.045, "c": 11.429}, "minus_measured": {"volume": -0.36, "a": -0.096, "c": 0.017}, "volume_above_measured_percent": -3.0, "magnetic_order": "antiferromagnetic, undecided"}, {"method": "vdW-DF2", "program": "VASP 6.6.1", "values": {"volume": 13.11, "a": 6.233, "c": 11.685}, "minus_measured": {"volume": 0.69, "a": 0.092, "c": 0.273}, "volume_above_measured_percent": 5.5, "magnetic_order": "antiferromagnetic, undecided"}, {"method": "vdW-DF3-opt2", "program": "VASP 6.6.1", "values": {"volume": 12.14, "a": 6.06, "c": 11.451}, "minus_measured": {"volume": -0.28, "a": -0.081, "c": 0.039}, "volume_above_measured_percent": -2.3, "magnetic_order": "antiferromagnetic, undecided"}], "meta-GGAs": [{"method": "LAK", "program": "VASP 6.6.1", "values": {"volume": 12.56, "a": 6.15, "c": 11.508}, "minus_measured": {"volume": 0.14, "a": 0.009, "c": 0.096}, "volume_above_measured_percent": 1.1, "magnetic_order": "ferrimagnetic, undecided"}, {"method": "MS2", "program": "VASP 6.6.1", "values": {"volume": 12.06, "a": 6.053, "c": 11.403}, "minus_measured": {"volume": -0.36, "a": -0.088, "c": -0.009}, "volume_above_measured_percent": -2.9, "magnetic_order": "antiferromagnetic, undecided"}, {"method": "revTPSS", "program": "VASP 6.6.1", "values": {"volume": 12.22, "a": 6.079, "c": 11.457}, "minus_measured": {"volume": -0.2, "a": -0.062, "c": 0.045}, "volume_above_measured_percent": -1.6, "magnetic_order": "ferrimagnetic, undecided"}, {"method": "r²SCAN", "program": "our DFT code", "values": {"volume": 12.18, "a": 6.081, "c": 11.406}, "minus_measured": {"volume": -0.24, "a": -0.06, "c": -0.006}, "volume_above_measured_percent": -2.0, "magnetic_order": "ferrimagnetic, undecided", "vCPU_hours": 6.8, "longest_run": "Our DFT code, r²SCAN single point (60 atoms, 72 k-points, spin-polarised): 3.5 min on 16 vCPUs (AMD EPYC)"}, {"method": "r²SCAN", "program": "VASP 6.6.1", "values": {"volume": 12.21, "a": 6.086, "c": 11.415}, "minus_measured": {"volume": -0.21, "a": -0.055, "c": 0.003}, "volume_above_measured_percent": -1.8, "magnetic_order": "ferrimagnetic, undecided"}, {"method": "r²SCAN+D3", "program": "our DFT code", "values": {"volume": 12.09, "a": 6.062, "c": 11.393}, "minus_measured": {"volume": -0.33, "a": -0.079, "c": -0.019}, "volume_above_measured_percent": -2.7, "magnetic_order": "ferrimagnetic, undecided", "vCPU_hours": 6.3, "longest_run": "Our DFT code, r²SCAN+D3 single point (60 atoms, 54 k-points, spin-polarised, light settings): 4.8 min on 16 vCPUs (Intel Xeon)"}, {"method": "r²SCAN+D4", "program": "our DFT code", "values": {"volume": 12.1, "a": 6.066, "c": 11.394}, "minus_measured": {"volume": -0.32, "a": -0.075, "c": -0.018}, "volume_above_measured_percent": -2.6, "magnetic_order": "ferrimagnetic, undecided", "vCPU_hours": 6.6, "longest_run": "Our DFT code, r²SCAN+D4 relaxation (30 atoms, 144 k-points, spin-polarised, 6 steps): 3.2 min on 16 vCPUs (Intel Xeon)"}, {"method": "r²SCAN+rVV10", "program": "our DFT code", "values": {"volume": 12.06, "a": 6.056, "c": 11.393}, "minus_measured": {"volume": -0.36, "a": -0.085, "c": -0.019}, "volume_above_measured_percent": -2.9, "magnetic_order": "ferrimagnetic, undecided", "vCPU_hours": 6.6, "longest_run": "Our DFT code, r²SCAN+rVV10 single point (60 atoms, 72 k-points, spin-polarised): 2.8 min on 16 vCPUs (Intel Xeon)"}, {"method": "SCAN", "program": "VASP 6.6.1", "values": {"volume": 12.07, "a": 6.057, "c": 11.397}, "minus_measured": {"volume": -0.35, "a": -0.084, "c": -0.015}, "volume_above_measured_percent": -2.8, "magnetic_order": "ferrimagnetic, undecided"}], "functionals with a Hubbard U": [{"method": "PBE+U", "program": "our DFT code", "values": {"volume": 12.75, "a": 6.2, "c": 11.494}, "minus_measured": {"volume": 0.33, "a": 0.059, "c": 0.082}, "volume_above_measured_percent": 2.7, "magnetic_order": "ferromagnetic, undecided", "vCPU_hours": 15, "longest_run": "Our DFT code, PBE+U relaxation (30 atoms, 144 k-points, spin-polarised, 5 steps): 8.4 min on 16 vCPUs (Intel Xeon)"}, {"method": "r²SCAN+U", "program": "our DFT code", "values": {"volume": 12.27, "a": 6.103, "c": 11.412}, "minus_measured": {"volume": -0.15, "a": -0.038, "c": 0.0}, "volume_above_measured_percent": -1.2, "magnetic_order": "ferrimagnetic, undecided", "vCPU_hours": 8.6, "longest_run": "Our DFT code, r²SCAN+U single point (30 atoms, 320 k-points, spin-polarised): 6.2 min on 16 vCPUs (Intel Xeon)"}, {"method": "r²SCAN+U, at 300 K with vibrations", "program": "Our DFT code; the learned potential PET-OMat", "structure_from": "r²SCAN+U", "calculation": "quasi-harmonic phonons", "magnetic_order_of_its_ground_state": "ferrimagnetic, undecided", "notes": ["Learned potentials only chose its wavevectors and screened its stability."], "values": {"volume": 12.4}, "details": {"volume": "and 12.27 without them"}, "minus_measured": {"volume": -0.02}, "vCPU_hours": 66, "longest_run": "Our DFT code, r²SCAN+U single point (60 atoms, 45 k-points, spin-polarised): 12 min on 16 vCPUs (Intel Xeon)"}], "hybrid functionals": [{"method": "B3LYP", "program": "our DFT code", "values": {"volume": 12.53, "a": 6.156, "c": 11.45}, "minus_measured": {"volume": 0.11, "a": 0.015, "c": 0.038}, "volume_above_measured_percent": 0.8, "magnetic_order": "ferrimagnetic, undecided", "vCPU_hours": 25, "longest_run": "Our DFT code, B3LYP relaxation (30 atoms, 18 k-points, spin-polarised, 6 steps): 22 min on 16 vCPUs (AMD EPYC)"}, {"method": "HSE06", "program": "our DFT code", "values": {"volume": 12.2, "a": 6.098, "c": 11.364}, "minus_measured": {"volume": -0.22, "a": -0.043, "c": -0.048}, "volume_above_measured_percent": -1.8, "magnetic_order": "ferrimagnetic, undecided", "vCPU_hours": 23, "longest_run": "Our DFT code, HSE06 single point (30 atoms, 18 k-points, spin-polarised): 19 min on 16 vCPUs (Intel Xeon)"}, {"method": "HSE06+D3", "program": "our DFT code", "values": {"volume": 11.95, "a": 6.048, "c": 11.323}, "minus_measured": {"volume": -0.47, "a": -0.093, "c": -0.089}, "volume_above_measured_percent": -3.8, "magnetic_order": "ferrimagnetic, undecided", "vCPU_hours": 26, "longest_run": "Our DFT code, HSE06+D3 relaxation (30 atoms, 32 k-points, spin-polarised, 5 steps): 11 min on 32 vCPUs (AMD EPYC)"}, {"method": "HSEsol", "program": "our DFT code", "values": {"volume": 11.88, "a": 6.037, "c": 11.291}, "minus_measured": {"volume": -0.54, "a": -0.104, "c": -0.121}, "volume_above_measured_percent": -4.4, "magnetic_order": "ferrimagnetic, undecided", "vCPU_hours": 28, "longest_run": "Our DFT code, HSEsol relaxation (30 atoms, 18 k-points, spin-polarised, 5 steps): 43 min on 16 vCPUs (Intel Xeon)"}, {"method": "PBE0", "program": "our DFT code", "values": {"volume": 12.2, "a": 6.097, "c": 11.366}, "minus_measured": {"volume": -0.22, "a": -0.044, "c": -0.046}, "volume_above_measured_percent": -1.8, "magnetic_order": "ferrimagnetic, undecided", "vCPU_hours": 24, "longest_run": "Our DFT code, PBE0 relaxation (30 atoms, 18 k-points, spin-polarised, 4 steps): 18 min on 16 vCPUs (Intel Xeon)"}, {"method": "r²SCAN0", "program": "our DFT code", "values": {"volume": 12.06, "a": 6.07, "c": 11.338}, "minus_measured": {"volume": -0.36, "a": -0.071, "c": -0.074}, "volume_above_measured_percent": -2.9, "magnetic_order": "ferrimagnetic, undecided", "vCPU_hours": 20, "longest_run": "Our DFT code, r²SCAN0 relaxation (30 atoms, 18 k-points, spin-polarised, 5 steps): 13 min on 16 vCPUs (AMD EPYC)"}, {"method": "r²SCANh", "program": "our DFT code", "values": {"volume": 12.13, "a": 6.077, "c": 11.377}, "minus_measured": {"volume": -0.29, "a": -0.064, "c": -0.035}, "volume_above_measured_percent": -2.4, "magnetic_order": "ferrimagnetic, undecided", "vCPU_hours": 17, "longest_run": "Our DFT code, r²SCANh relaxation (30 atoms, 18 k-points, spin-polarised, 5 steps): 9.3 min on 16 vCPUs (AMD EPYC)"}]}, "without_a_value": [{"methods": ["OFR2 in VASP"], "why": "Our set-up doesn't run it."}, {"methods": ["AFQMC on the volume"], "why": "Our set-up doesn't run it: AFQMC isn't set up for Ho, for want of an atomic dataset with which its Hartree–Fock and RPA parts are known to be sound."}], "notes_on_the_results": {"notes_on_several_methods": [{"methods": ["revPBE", "RPBE", "PBEsol, at 300 K with vibrations, on the crystal relaxed again in that", "BEEF-vdW", "optB88-vdW", "revPBE+D3", "LAK", "revTPSS", "r²SCAN", "r²SCAN+D3", "r²SCAN+D4", "r²SCAN+rVV10", "SCAN", "r²SCAN+U", "r²SCAN+U, at 300 K with vibrations", "B3LYP", "HSE06", "HSE06+D3", "HSEsol", "PBE0", "r²SCAN0", "r²SCANh"], "note": "Its ground state is ferrimagnetic by opposed spins, unequal in size or number, on sites that are all alike in the starting structure."}]}}